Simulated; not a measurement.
{"formula": "Li2ZnGe", "space_group": "F-43m", "property": "cell", "units": {"volume": "Å³ per atom", "a": "Å"}, "notes": ["The measured volume is a single paper's, mostly at room temperature, and other papers' can differ from it by 1 or 2%.", "A calculated cell leaves out zero-point and thermal expansion, unless its method names them.", "The starting structure is a measured one from the Crystallography Open Database, with 4 atoms in the primitive cell.", "A method without structure_from relaxed the crystal itself. Its time sums all of its runs on this crystal, with any search of magnetic orders. A method with structure_from starts from that ground state, whose runs its time leaves out, and so does one with relaxed_again_from, which then relaxes the crystal by its own method. Runs on elements and free atoms, which many crystals share, are mostly left out too. Machines differ, so like runs' times can differ severalfold. K-points are counted before symmetry."], "measured": [{"quantity": "volume", "value": 14.28, "conditions": "at an unlisted temperature", "source": "Solid State Sciences 8, 208, 2006; COD 1528672"}, {"quantity": "a", "value": 6.114, "conditions": "at an unlisted temperature", "source": "Solid State Sciences 8, 208, 2006; COD 1528672"}], "calculated": {"the local density approximation": [{"method": "LDA", "program": "our DFT code", "values": {"volume": 13.34, "a": 5.976}, "minus_measured": {"volume": -0.94, "a": -0.138}, "volume_above_measured_percent": -6.6, "vCPU_hours": 0.029, "longest_run": "Our DFT code, LDA relaxation (4 atoms, 16×16×16 k-mesh, 4 steps): 6 s on 4 vCPUs (AMD EPYC)"}], "GGAs": [{"method": "AM05", "program": "VASP 6.6.1", "values": {"volume": 14.04, "a": 6.079}, "minus_measured": {"volume": -0.24, "a": -0.035}, "volume_above_measured_percent": -1.7}, {"method": "BLYP", "program": "our DFT code", "values": {"volume": 15.49, "a": 6.281}, "minus_measured": {"volume": 1.21, "a": 0.167}, "volume_above_measured_percent": 8.4, "vCPU_hours": 0.041, "longest_run": "Our DFT code, BLYP single point (4 atoms, 8×8×8 k-mesh, spin-polarised, light settings): 8 s on 4 vCPUs (AMD EPYC)"}, {"method": "PBE", "program": "VASP 6.6.1", "values": {"volume": 14.66, "a": 6.168}, "minus_measured": {"volume": 0.38, "a": 0.054}, "volume_above_measured_percent": 2.7}, {"method": "PBE", "program": "our DFT code", "values": {"volume": 14.66, "a": 6.167}, "minus_measured": {"volume": 0.38, "a": 0.053}, "volume_above_measured_percent": 2.6, "vCPU_hours": 0.034, "longest_run": "Our DFT code, PBE relaxation (4 atoms, 15×15×15 k-mesh, 4 steps): 6 s on 4 vCPUs (AMD EPYC)"}, {"method": "PBEsol", "program": "our DFT code", "values": {"volume": 14.0, "a": 6.074}, "minus_measured": {"volume": -0.28, "a": -0.04}, "volume_above_measured_percent": -2.0, "vCPU_hours": 0.029, "longest_run": "Our DFT code, PBEsol relaxation (4 atoms, 16×16×16 k-mesh, 4 steps): 6 s on 4 vCPUs (AMD EPYC)"}, {"method": "PBEsol", "program": "VASP 6.6.1", "values": {"volume": 14.01, "a": 6.074}, "minus_measured": {"volume": -0.27, "a": -0.04}, "volume_above_measured_percent": -1.9}, {"method": "revPBE", "program": "our DFT code", "values": {"volume": 15.15, "a": 6.236}, "minus_measured": {"volume": 0.87, "a": 0.122}, "volume_above_measured_percent": 6.1, "vCPU_hours": 0.039, "longest_run": "Our DFT code, revPBE single point with band energies (4 atoms, 9×9×9 k-mesh, bands at 132 k-points): 7 s on 4 vCPUs (AMD EPYC)"}, {"method": "RPBE", "program": "our DFT code", "values": {"volume": 15.27, "a": 6.251}, "minus_measured": {"volume": 0.99, "a": 0.137}, "volume_above_measured_percent": 6.9, "vCPU_hours": 0.032, "longest_run": "Our DFT code, RPBE relaxation (4 atoms, 15×15×15 k-mesh, 4 steps): 5 s on 4 vCPUs (AMD EPYC)"}], "GGAs with dispersion forces": [{"method": "BEEF-vdW", "program": "VASP 6.6.1", "values": {"volume": 14.88, "a": 6.197}, "minus_measured": {"volume": 0.6, "a": 0.083}, "volume_above_measured_percent": 4.2}, {"method": "optB86b-vdW", "program": "VASP 6.6.1", "values": {"volume": 14.32, "a": 6.12}, "minus_measured": {"volume": 0.04, "a": 0.006}, "volume_above_measured_percent": 0.3}, {"method": "optB88-vdW", "program": "VASP 6.6.1", "values": {"volume": 14.57, "a": 6.154}, "minus_measured": {"volume": 0.29, "a": 0.04}, "volume_above_measured_percent": 2.0}, {"method": "PBE+D3", "program": "our DFT code", "values": {"volume": 13.62, "a": 6.017}, "minus_measured": {"volume": -0.66, "a": -0.097}, "volume_above_measured_percent": -4.7, "vCPU_hours": 0.029, "longest_run": "Our DFT code, PBE+D3 relaxation (4 atoms, 16×16×16 k-mesh, 4 steps): 6 s on 4 vCPUs (AMD EPYC)"}, {"method": "rev-vdW-DF2", "program": "VASP 6.6.1", "values": {"volume": 14.39, "a": 6.129}, "minus_measured": {"volume": 0.11, "a": 0.015}, "volume_above_measured_percent": 0.8}, {"method": "revPBE+D3", "program": "our DFT code", "values": {"volume": 13.12, "a": 5.943}, "minus_measured": {"volume": -1.16, "a": -0.171}, "volume_above_measured_percent": -8.2, "vCPU_hours": 0.029, "longest_run": "Our DFT code, revPBE+D3 relaxation (4 atoms, 16×16×16 k-mesh, 4 steps): 5 s on 4 vCPUs (AMD EPYC)"}, {"method": "rVV10", "program": "VASP 6.6.1", "values": {"volume": 14.97, "a": 6.21}, "minus_measured": {"volume": 0.69, "a": 0.096}, "volume_above_measured_percent": 4.8}, {"method": "vdW-DF-cx", "program": "VASP 6.6.1", "values": {"volume": 14.28, "a": 6.113}, "minus_measured": {"volume": 0.0, "a": -0.001}, "volume_above_measured_percent": 0.0}, {"method": "vdW-DF2", "program": "VASP 6.6.1", "values": {"volume": 16.1, "a": 6.363}, "minus_measured": {"volume": 1.82, "a": 0.249}, "volume_above_measured_percent": 12.7}, {"method": "vdW-DF3-opt2", "program": "VASP 6.6.1", "values": {"volume": 14.29, "a": 6.115}, "minus_measured": {"volume": 0.01, "a": 0.001}, "volume_above_measured_percent": 0.0}], "meta-GGAs": [{"method": "LAK", "program": "VASP 6.6.1", "values": {"volume": 14.52, "a": 6.148}, "minus_measured": {"volume": 0.24, "a": 0.034}, "volume_above_measured_percent": 1.7}, {"method": "MS2", "program": "VASP 6.6.1", "values": {"volume": 13.9, "a": 6.058}, "minus_measured": {"volume": -0.38, "a": -0.056}, "volume_above_measured_percent": -2.7}, {"method": "r²SCAN", "program": "our DFT code", "values": {"volume": 14.18, "a": 6.099}, "minus_measured": {"volume": -0.1, "a": -0.015}, "volume_above_measured_percent": -0.8, "vCPU_hours": 0.024, "longest_run": "Our DFT code, r²SCAN single point (4 atoms, 6×6×6 k-mesh, spin-polarised): 3 s on 4 vCPUs (AMD EPYC)"}, {"method": "r²SCAN", "program": "VASP 6.6.1", "values": {"volume": 14.16, "a": 6.096}, "minus_measured": {"volume": -0.12, "a": -0.018}, "volume_above_measured_percent": -0.9}, {"method": "r²SCAN", "program": "ABINIT 10.8.3", "values": {"volume": 14.19, "a": 6.1}, "minus_measured": {"volume": -0.09, "a": -0.014}, "volume_above_measured_percent": -0.7}, {"method": "r²SCAN+D3", "program": "our DFT code", "values": {"volume": 13.73, "a": 6.033}, "minus_measured": {"volume": -0.55, "a": -0.081}, "volume_above_measured_percent": -3.9, "vCPU_hours": 0.027, "longest_run": "Our DFT code, r²SCAN+D3 single point (4 atoms, 6×6×6 k-mesh, spin-polarised): 3 s on 4 vCPUs (AMD EPYC)"}, {"method": "r²SCAN+D4", "program": "our DFT code", "values": {"volume": 14.01, "a": 6.075}, "minus_measured": {"volume": -0.27, "a": -0.039}, "volume_above_measured_percent": -1.9, "vCPU_hours": 0.027, "longest_run": "Our DFT code, r²SCAN+D4 single point (4 atoms, 6×6×6 k-mesh, spin-polarised): 3 s on 4 vCPUs (AMD EPYC)"}, {"method": "r²SCAN+rVV10", "program": "our DFT code", "values": {"volume": 14.02, "a": 6.076}, "minus_measured": {"volume": -0.26, "a": -0.038}, "volume_above_measured_percent": -1.8, "vCPU_hours": 0.027, "longest_run": "Our DFT code, r²SCAN+rVV10 single point with band energies (4 atoms, 7×7×7 k-mesh, bands at 84 k-points): 4 s on 4 vCPUs (AMD EPYC)"}, {"method": "SCAN", "program": "VASP 6.6.1", "values": {"volume": 14.02, "a": 6.076}, "minus_measured": {"volume": -0.26, "a": -0.038}, "volume_above_measured_percent": -1.9}], "hybrid functionals": [{"method": "B3LYP", "program": "our DFT code", "values": {"volume": 14.84, "a": 6.192}, "minus_measured": {"volume": 0.56, "a": 0.078}, "volume_above_measured_percent": 3.9, "vCPU_hours": 0.18, "longest_run": "Our DFT code, B3LYP single point with band energies (4 atoms, 6×6×6 k-mesh, bands at 1 k-point): 19 s on 16 vCPUs (AMD EPYC)"}, {"method": "HSE06", "program": "our DFT code", "values": {"volume": 14.32, "a": 6.119}, "minus_measured": {"volume": 0.04, "a": 0.005}, "volume_above_measured_percent": 0.2, "vCPU_hours": 0.09, "longest_run": "Our DFT code, HSE06 single point with band energies (4 atoms, 7×7×7 k-mesh, bands at 3 k-points): 7 s on 16 vCPUs (AMD EPYC)"}, {"method": "HSE06", "program": "VASP 6.6.1", "values": {"volume": 14.31, "a": 6.117}, "minus_measured": {"volume": 0.03, "a": 0.003}, "volume_above_measured_percent": 0.2}, {"method": "HSE06+D3", "program": "our DFT code", "values": {"volume": 13.17, "a": 5.951}, "minus_measured": {"volume": -1.11, "a": -0.163}, "volume_above_measured_percent": -7.8, "vCPU_hours": 0.16, "longest_run": "Our DFT code, HSE06 single point with band energies (4 atoms, 7×7×7 k-mesh, bands at 5 k-points): 20 s on 16 vCPUs (AMD EPYC)"}, {"method": "HSEsol", "program": "our DFT code", "values": {"volume": 13.92, "a": 6.061}, "minus_measured": {"volume": -0.36, "a": -0.053}, "volume_above_measured_percent": -2.6, "vCPU_hours": 0.39, "longest_run": "Our DFT code, HSEsol single point with band energies (4 atoms, 7×7×7 k-mesh, bands at 3 k-points): 43 s on 16 vCPUs (AMD EPYC)"}, {"method": "PBE0", "program": "our DFT code", "values": {"volume": 14.29, "a": 6.115}, "minus_measured": {"volume": 0.01, "a": 0.001}, "volume_above_measured_percent": 0.0, "vCPU_hours": 0.17, "longest_run": "Our DFT code, PBE0 single point with band energies (4 atoms, 7×7×7 k-mesh, bands at 3 k-points): 15 s on 16 vCPUs (Intel Xeon)"}, {"method": "r²SCAN0", "program": "our DFT code", "values": {"volume": 14.1, "a": 6.087}, "minus_measured": {"volume": -0.18, "a": -0.027}, "volume_above_measured_percent": -1.3, "vCPU_hours": 0.17, "longest_run": "Our DFT code, r²SCAN0 relaxation (4 atoms, 5×5×5 k-mesh, 4 steps): 12 s on 16 vCPUs (AMD EPYC)"}, {"method": "r²SCANh", "program": "our DFT code", "values": {"volume": 14.11, "a": 6.089}, "minus_measured": {"volume": -0.17, "a": -0.025}, "volume_above_measured_percent": -1.2, "vCPU_hours": 0.18, "longest_run": "Our DFT code, r²SCANh single point (4 atoms, 7×7×7 k-mesh): 15 s on 16 vCPUs (AMD EPYC)"}]}, "without_a_value": [{"methods": ["revTPSS in VASP"], "why": "Our set-up doesn't run it."}, {"methods": ["r²SCAN-L in VASP"], "why": "Our set-up doesn't run it."}, {"methods": ["OFR2 in VASP"], "why": "Our set-up doesn't run it."}]}